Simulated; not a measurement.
{"formula": "KCuF3", "space_group": "I4/mcm", "property": "cell", "units": {"volume": "Å³ per atom", "a": "Å", "c": "Å"}, "notes": ["The measured volume is a single paper's, mostly at room temperature, and other papers' can differ from it by 1 or 2%.", "A calculated cell leaves out zero-point and thermal expansion, unless its method names them.", "The starting structure is a measured one from the Crystallography Open Database, with 10 atoms in the primitive cell.", "The ground states with a U are in r²SCAN+U (U = 3 eV on Cu).", "Each ground state has the lowest of a few collinear magnetic orders, which needn't be the real crystal's.", "A method without structure_from relaxed the crystal itself. Its time sums all of its runs on this crystal, with any search of magnetic orders. A method with structure_from starts from that ground state, whose runs its time leaves out, and so does one with relaxed_again_from, which then relaxes the crystal by its own method. Runs on elements and free atoms, which many crystals share, are mostly left out too. Machines differ, so like runs' times can differ severalfold. K-points are counted before symmetry."], "measured": [{"quantity": "volume", "value": 13.48, "conditions": "at an unlisted temperature", "source": "Physics and Chemistry of Minerals 23, 141, 1996; COD 9006349"}, {"quantity": "a", "value": 5.86, "conditions": "at an unlisted temperature", "source": "Physics and Chemistry of Minerals 23, 141, 1996; COD 9006349"}, {"quantity": "c", "value": 7.853, "conditions": "at an unlisted temperature", "source": "Physics and Chemistry of Minerals 23, 141, 1996; COD 9006349"}], "calculated": {"the local density approximation": [{"method": "LDA", "program": "our DFT code", "values": {"volume": 12.04}, "minus_measured": {"volume": -1.44}, "volume_above_measured_percent": -10.7, "magnetic_order": "none", "vCPU_hours": 0.32, "longest_run": "Our DFT code, LDA single point (20 atoms, 72 k-points, spin-polarised, light settings): 26 s on 4 vCPUs (Intel Xeon)", "notes_on_the_results": {"notes": ["Its relaxed structure has space group Pm-3m."]}}], "GGAs": [{"method": "AM05", "program": "VASP 6.6.1", "notes": ["The ground state's runs didn't search the filling of the open d or f shell, so a state of lower energy, perhaps with a gap, may have been missed."], "values": {"volume": 13.51, "a": 5.87, "c": 7.84}, "minus_measured": {"volume": 0.03, "a": 0.01, "c": -0.013}, "volume_above_measured_percent": 0.2, "magnetic_order": "antiferromagnetic"}, {"method": "BLYP", "program": "our DFT code", "values": {"volume": 14.76, "a": 6.087, "c": 7.968}, "minus_measured": {"volume": 1.28, "a": 0.227, "c": 0.115}, "volume_above_measured_percent": 9.5, "magnetic_order": "antiferromagnetic", "vCPU_hours": 0.74, "longest_run": "Our DFT code, BLYP single point with band energies (20 atoms, 150 k-points, bands at 67 k-points, spin-polarised): 97 s on 16 vCPUs (AMD EPYC)"}, {"method": "PBE", "program": "our DFT code", "values": {"volume": 14.22, "a": 5.993, "c": 7.918}, "minus_measured": {"volume": 0.74, "a": 0.133, "c": 0.065}, "volume_above_measured_percent": 5.5, "magnetic_order": "antiferromagnetic", "vCPU_hours": 0.71, "longest_run": "Our DFT code, PBE relaxation (10 atoms, 7×7×7 k-mesh, spin-polarised, 7 steps): 20 s on 16 vCPUs (AMD EPYC)"}, {"method": "PBEsol", "program": "our DFT code", "notes": ["The ground state's runs didn't search the filling of the open d or f shell, so a state of lower energy, perhaps with a gap, may have been missed."], "values": {"volume": 13.07, "a": 5.776, "c": 7.835}, "minus_measured": {"volume": -0.41, "a": -0.084, "c": -0.018}, "volume_above_measured_percent": -3.1, "magnetic_order": "antiferromagnetic", "vCPU_hours": 1.9, "longest_run": "Our DFT code, PBEsol relaxation (10 atoms, 7×7×7 k-mesh, spin-polarised, 10 steps): 82 s on 16 vCPUs (AMD EPYC)"}, {"method": "revPBE", "program": "our DFT code", "values": {"volume": 15.51, "a": 6.234, "c": 7.98}, "minus_measured": {"volume": 2.03, "a": 0.374, "c": 0.127}, "volume_above_measured_percent": 15.0, "magnetic_order": "antiferromagnetic", "vCPU_hours": 0.78, "longest_run": "Our DFT code, revPBE single point with band energies (20 atoms, 150 k-points, bands at 63 k-points, spin-polarised): 1.7 min on 16 vCPUs (Intel Xeon)"}, {"method": "RPBE", "program": "our DFT code", "values": {"volume": 15.87, "a": 6.298, "c": 8.005}, "minus_measured": {"volume": 2.39, "a": 0.438, "c": 0.152}, "volume_above_measured_percent": 17.7, "magnetic_order": "antiferromagnetic", "vCPU_hours": 0.45, "longest_run": "Our DFT code, RPBE single point with band energies (20 atoms, 150 k-points, bands at 7 k-points, spin-polarised): 19 s on 4 vCPUs (AMD EPYC)"}], "GGAs with dispersion forces": [{"method": "BEEF-vdW", "program": "VASP 6.6.1", "values": {"volume": 14.89, "a": 6.103, "c": 7.997}, "minus_measured": {"volume": 1.41, "a": 0.243, "c": 0.144}, "volume_above_measured_percent": 10.5, "magnetic_order": "antiferromagnetic"}, {"method": "optB86b-vdW", "program": "VASP 6.6.1", "values": {"volume": 13.35, "a": 5.815, "c": 7.894}, "minus_measured": {"volume": -0.13, "a": -0.045, "c": 0.041}, "volume_above_measured_percent": -1.0, "magnetic_order": "antiferromagnetic"}, {"method": "optB88-vdW", "program": "VASP 6.6.1", "values": {"volume": 13.44, "a": 5.831, "c": 7.907}, "minus_measured": {"volume": -0.04, "a": -0.029, "c": 0.054}, "volume_above_measured_percent": -0.3, "magnetic_order": "antiferromagnetic"}, {"method": "PBE+D3", "program": "our DFT code", "values": {"volume": 13.62, "a": 5.871, "c": 7.903}, "minus_measured": {"volume": 0.14, "a": 0.011, "c": 0.05}, "volume_above_measured_percent": 1.0, "magnetic_order": "antiferromagnetic", "vCPU_hours": 2.6, "longest_run": "Our DFT code, PBE+D3 relaxation (10 atoms, 7×7×7 k-mesh, spin-polarised, 8 steps): 2.0 min on 16 vCPUs (AMD EPYC)"}, {"method": "rev-vdW-DF2", "program": "VASP 6.6.1", "values": {"volume": 13.44, "a": 5.834, "c": 7.897}, "minus_measured": {"volume": -0.04, "a": -0.026, "c": 0.044}, "volume_above_measured_percent": -0.3, "magnetic_order": "antiferromagnetic"}, {"method": "revPBE+D3", "program": "our DFT code", "values": {"volume": 14.06, "a": 5.95, "c": 7.946}, "minus_measured": {"volume": 0.58, "a": 0.09, "c": 0.093}, "volume_above_measured_percent": 4.3, "magnetic_order": "antiferromagnetic", "vCPU_hours": 1.5, "longest_run": "Our DFT code, revPBE+D3 single point (20 atoms, 64 k-points, spin-polarised, light settings): 1.9 min on 4 vCPUs (Intel Xeon)"}, {"method": "rVV10", "program": "VASP 6.6.1", "values": {"volume": 13.6, "a": 5.849, "c": 7.952}, "minus_measured": {"volume": 0.12, "a": -0.011, "c": 0.099}, "volume_above_measured_percent": 0.9, "magnetic_order": "antiferromagnetic"}, {"method": "vdW-DF-cx", "program": "VASP 6.6.1", "values": {"volume": 13.0, "a": 5.688, "c": 8.039}, "minus_measured": {"volume": -0.48, "a": -0.172, "c": 0.186}, "volume_above_measured_percent": -3.6, "magnetic_order": "none", "notes_on_the_results": {"notes": ["Its relaxed structure has space group Pm-3m, to within 0.1 Å."]}}, {"method": "vdW-DF2", "program": "VASP 6.6.1", "values": {"volume": 14.45, "a": 5.993, "c": 8.047}, "minus_measured": {"volume": 0.97, "a": 0.133, "c": 0.194}, "volume_above_measured_percent": 7.2, "magnetic_order": "antiferromagnetic"}, {"method": "vdW-DF3-opt2", "program": "VASP 6.6.1", "values": {"volume": 13.26, "a": 5.801, "c": 7.883}, "minus_measured": {"volume": -0.22, "a": -0.059, "c": 0.03}, "volume_above_measured_percent": -1.6, "magnetic_order": "antiferromagnetic"}], "meta-GGAs": [{"method": "LAK", "program": "VASP 6.6.1", "values": {"volume": 13.39, "a": 5.831, "c": 7.873}, "minus_measured": {"volume": -0.09, "a": -0.029, "c": 0.02}, "volume_above_measured_percent": -0.7, "magnetic_order": "antiferromagnetic"}, {"method": "MS2", "program": "VASP 6.6.1", "values": {"volume": 13.54, "a": 5.885, "c": 7.82}, "minus_measured": {"volume": 0.06, "a": 0.025, "c": -0.033}, "volume_above_measured_percent": 0.5, "magnetic_order": "antiferromagnetic"}, {"method": "revTPSS", "program": "VASP 6.6.1", "values": {"volume": 13.56, "a": 5.87, "c": 7.871}, "minus_measured": {"volume": 0.08, "a": 0.01, "c": 0.018}, "volume_above_measured_percent": 0.6, "magnetic_order": "antiferromagnetic"}, {"method": "r²SCAN", "program": "our DFT code", "values": {"volume": 13.27, "a": 5.828, "c": 7.812}, "minus_measured": {"volume": -0.21, "a": -0.032, "c": -0.041}, "volume_above_measured_percent": -1.6, "magnetic_order": "antiferromagnetic", "vCPU_hours": 0.46, "longest_run": "Our DFT code, r²SCAN single point (10 atoms, 8×8×8 k-mesh, spin-polarised): 17 s on 4 vCPUs (Intel Xeon)"}, {"method": "r²SCAN+D3", "program": "our DFT code", "values": {"volume": 13.06, "a": 5.789, "c": 7.796}, "minus_measured": {"volume": -0.42, "a": -0.071, "c": -0.057}, "volume_above_measured_percent": -3.1, "magnetic_order": "antiferromagnetic", "vCPU_hours": 0.78, "longest_run": "Our DFT code, r²SCAN+D3 single point with band energies (20 atoms, 150 k-points, bands at 45 k-points, spin-polarised): 73 s on 16 vCPUs (AMD EPYC)"}, {"method": "r²SCAN+D4", "program": "our DFT code", "values": {"volume": 13.16, "a": 5.807, "c": 7.803}, "minus_measured": {"volume": -0.32, "a": -0.053, "c": -0.05}, "volume_above_measured_percent": -2.4, "magnetic_order": "antiferromagnetic", "vCPU_hours": 0.47, "longest_run": "Our DFT code, r²SCAN+D4 relaxation (10 atoms, 7×7×7 k-mesh, spin-polarised, 7 steps): 28 s on 16 vCPUs (AMD EPYC)"}, {"method": "r²SCAN+rVV10", "program": "our DFT code", "values": {"volume": 13.01, "a": 5.778, "c": 7.793}, "minus_measured": {"volume": -0.47, "a": -0.082, "c": -0.06}, "volume_above_measured_percent": -3.5, "magnetic_order": "antiferromagnetic", "vCPU_hours": 0.48, "longest_run": "Our DFT code, r²SCAN+rVV10 single point with band energies (20 atoms, 150 k-points, bands at 45 k-points, spin-polarised): 17 s on 16 vCPUs (Intel Xeon)"}, {"method": "r²SCAN-L", "program": "VASP 6.6.1", "values": {"volume": 13.35, "a": 5.832, "c": 7.851}, "minus_measured": {"volume": -0.13, "a": -0.028, "c": -0.002}, "volume_above_measured_percent": -1.0, "magnetic_order": "antiferromagnetic"}, {"method": "SCAN", "program": "VASP 6.6.1", "values": {"volume": 13.1, "a": 5.792, "c": 7.812}, "minus_measured": {"volume": -0.38, "a": -0.068, "c": -0.041}, "volume_above_measured_percent": -2.8, "magnetic_order": "antiferromagnetic"}], "functionals with a Hubbard U": [{"method": "r²SCAN+U", "program": "our DFT code", "values": {"volume": 13.33, "a": 5.825, "c": 7.854}, "minus_measured": {"volume": -0.15, "a": -0.035, "c": 0.001}, "volume_above_measured_percent": -1.2, "magnetic_order": "antiferromagnetic", "vCPU_hours": 0.31, "longest_run": "Our DFT code, r²SCAN+U single point with band energies (20 atoms, 150 k-points, bands at 44 k-points, spin-polarised): 14 s on 16 vCPUs (AMD EPYC)"}], "hybrid functionals": [{"method": "B3LYP", "program": "our DFT code", "values": {"volume": 14.2, "a": 6.003, "c": 7.879}, "minus_measured": {"volume": 0.72, "a": 0.143, "c": 0.026}, "volume_above_measured_percent": 5.3, "magnetic_order": "antiferromagnetic", "vCPU_hours": 2.7, "longest_run": "Our DFT code, B3LYP single point (20 atoms, 32 k-points, spin-polarised): 2.2 min on 16 vCPUs (Intel Xeon)"}, {"method": "HSE06", "program": "our DFT code", "values": {"volume": 13.85, "a": 5.943, "c": 7.841}, "minus_measured": {"volume": 0.37, "a": 0.083, "c": -0.012}, "volume_above_measured_percent": 2.7, "magnetic_order": "antiferromagnetic", "vCPU_hours": 2.9, "longest_run": "Our DFT code, HSE06 single point (20 atoms, 32 k-points, spin-polarised): 3.2 min on 16 vCPUs (Intel Xeon)"}, {"method": "HSE06+D3", "program": "our DFT code", "values": {"volume": 13.28, "a": 5.835, "c": 7.798}, "minus_measured": {"volume": -0.2, "a": -0.025, "c": -0.055}, "volume_above_measured_percent": -1.5, "magnetic_order": "antiferromagnetic", "vCPU_hours": 3.1, "longest_run": "Our DFT code, HSE06+D3 single point (20 atoms, 32 k-points, spin-polarised): 3.1 min on 16 vCPUs (AMD EPYC)"}, {"method": "HSEsol", "program": "our DFT code", "values": {"volume": 13.15, "a": 5.827, "c": 7.744}, "minus_measured": {"volume": -0.33, "a": -0.033, "c": -0.109}, "volume_above_measured_percent": -2.5, "magnetic_order": "antiferromagnetic", "vCPU_hours": 5.2, "longest_run": "Our DFT code, HSEsol relaxation (20 atoms, 32 k-points, spin-polarised, 6 steps): 6.0 min on 16 vCPUs (AMD EPYC)"}, {"method": "PBE0", "program": "our DFT code", "values": {"volume": 13.81, "a": 5.936, "c": 7.837}, "minus_measured": {"volume": 0.33, "a": 0.076, "c": -0.016}, "volume_above_measured_percent": 2.4, "magnetic_order": "antiferromagnetic", "vCPU_hours": 3.5, "longest_run": "Our DFT code, PBE0 single point (20 atoms, 32 k-points, spin-polarised): 3.4 min on 16 vCPUs (Intel Xeon)"}, {"method": "r²SCAN0", "program": "our DFT code", "values": {"volume": 13.14, "a": 5.804, "c": 7.801}, "minus_measured": {"volume": -0.34, "a": -0.056, "c": -0.052}, "volume_above_measured_percent": -2.6, "magnetic_order": "antiferromagnetic", "vCPU_hours": 2.6, "longest_run": "Our DFT code, r²SCAN0 single point (20 atoms, 32 k-points, spin-polarised): 3.0 min on 16 vCPUs (Intel Xeon)"}, {"method": "r²SCANh", "program": "our DFT code", "values": {"volume": 13.27, "a": 5.831, "c": 7.803}, "minus_measured": {"volume": -0.21, "a": -0.029, "c": -0.05}, "volume_above_measured_percent": -1.6, "magnetic_order": "antiferromagnetic", "vCPU_hours": 2.3, "longest_run": "Our DFT code, r²SCANh single point (20 atoms, 32 k-points, spin-polarised): 1.9 min on 16 vCPUs (Intel Xeon)"}]}, "without_a_value": [{"methods": ["OFR2 in VASP"], "why": "Our set-up doesn't run it."}]}